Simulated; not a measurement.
{"formula": "HoPO4", "space_group": "I4_1/amd", "property": "cell", "units": {"volume": "Å³ per atom", "a": "Å", "c": "Å"}, "notes": ["The measured volume is a single paper's, mostly at room temperature, and other papers' can differ from it by 1 or 2%.", "A calculated cell leaves out zero-point and thermal expansion, unless its method names them.", "The starting structure is a measured one from the Crystallography Open Database, with 12 atoms in the primitive cell.", "Our PAW files hold the 4f electrons of Ho in the core, as those of a trivalent ion, so its 4f moments and levels are left out unless a method treats that shell by name.", "A method without structure_from relaxed the crystal itself. Its time sums all of its runs on this crystal, with any search of magnetic orders. A method with structure_from starts from that ground state, whose runs its time leaves out, and so does one with relaxed_again_from, which then relaxes the crystal by its own method. Runs on elements and free atoms, which many crystals share, are mostly left out too. Machines differ, so like runs' times can differ severalfold. K-points are counted before symmetry."], "measured": [{"quantity": "volume", "value": 11.86, "conditions": "at an unlisted temperature", "source": "Ni et al., American Mineralogist 80, 21, 1995; COD 9001657"}, {"quantity": "a", "value": 6.877, "conditions": "at an unlisted temperature", "source": "Ni et al., American Mineralogist 80, 21, 1995; COD 9001657"}, {"quantity": "c", "value": 6.018, "conditions": "at an unlisted temperature", "source": "Ni et al., American Mineralogist 80, 21, 1995; COD 9001657"}], "calculated": {"the local density approximation": [{"method": "LDA", "program": "our DFT code", "values": {"volume": 11.35, "a": 6.776, "c": 5.93}, "minus_measured": {"volume": -0.51, "a": -0.101, "c": -0.088}, "volume_above_measured_percent": -4.3, "vCPU_hours": 0.052, "longest_run": "Our DFT code, LDA relaxation (12 atoms, 4×4×4 k-mesh, 7 steps): 13 s on 4 vCPUs (Intel Xeon)"}], "GGAs": [{"method": "AM05", "program": "VASP 6.6.1", "values": {"volume": 11.77, "a": 6.877, "c": 5.974}, "minus_measured": {"volume": -0.09, "a": 0.0, "c": -0.044}, "volume_above_measured_percent": -0.7}, {"method": "BLYP", "program": "our DFT code", "values": {"volume": 12.42, "a": 6.996, "c": 6.091}, "minus_measured": {"volume": 0.56, "a": 0.119, "c": 0.073}, "volume_above_measured_percent": 4.7, "vCPU_hours": 0.084, "longest_run": "Our DFT code, BLYP relaxation (12 atoms, 4×4×4 k-mesh, 7 steps): 33 s on 4 vCPUs (Intel Xeon)"}, {"method": "PBE", "program": "our DFT code", "values": {"volume": 12.12, "a": 6.945, "c": 6.033}, "minus_measured": {"volume": 0.26, "a": 0.068, "c": 0.015}, "volume_above_measured_percent": 2.2, "vCPU_hours": 0.08, "longest_run": "Our DFT code, PBE relaxation (12 atoms, 4×4×4 k-mesh, 7 steps): 26 s on 4 vCPUs (Intel Xeon)"}, {"method": "PBEsol", "program": "our DFT code", "values": {"volume": 11.7, "a": 6.857, "c": 5.975}, "minus_measured": {"volume": -0.16, "a": -0.02, "c": -0.043}, "volume_above_measured_percent": -1.3, "vCPU_hours": 0.057, "longest_run": "Our DFT code, PBEsol relaxation (12 atoms, 4×4×4 k-mesh, 6 steps): 21 s on 4 vCPUs (Intel Xeon)"}, {"method": "revPBE", "program": "our DFT code", "values": {"volume": 12.41, "a": 7.012, "c": 6.056}, "minus_measured": {"volume": 0.55, "a": 0.135, "c": 0.038}, "volume_above_measured_percent": 4.6, "vCPU_hours": 0.084, "longest_run": "Our DFT code, revPBE relaxation (12 atoms, 4×4×4 k-mesh, 7 steps): 33 s on 4 vCPUs (Intel Xeon)"}, {"method": "RPBE", "program": "our DFT code", "values": {"volume": 12.51, "a": 7.036, "c": 6.066}, "minus_measured": {"volume": 0.65, "a": 0.159, "c": 0.048}, "volume_above_measured_percent": 5.5, "vCPU_hours": 0.088, "longest_run": "Our DFT code, RPBE relaxation (12 atoms, 4×4×4 k-mesh, 7 steps): 33 s on 4 vCPUs (Intel Xeon)"}, {"method": "PBEsol, at 300 K with vibrations, on the crystal relaxed again in that", "program": "Our DFT code; the learned potential PET-OMat", "relaxed_again_from": "r²SCAN", "calculation": "quasi-harmonic phonons", "notes": ["Learned potentials only chose its wavevectors and screened its stability."], "values": {"volume": 11.8}, "details": {"volume": "and 11.70 without them"}, "minus_measured": {"volume": -0.06}, "vCPU_hours": 2.1, "longest_run": "Our DFT code, PBEsol single point (48 atoms, 16 k-points): 72 s on 4 vCPUs (Intel Xeon)"}], "GGAs with dispersion forces": [{"method": "BEEF-vdW", "program": "VASP 6.6.1", "values": {"volume": 12.2, "a": 6.956, "c": 6.054}, "minus_measured": {"volume": 0.34, "a": 0.079, "c": 0.036}, "volume_above_measured_percent": 2.9}, {"method": "optB86b-vdW", "program": "VASP 6.6.1", "values": {"volume": 11.86, "a": 6.875, "c": 6.022}, "minus_measured": {"volume": 0.0, "a": -0.002, "c": 0.004}, "volume_above_measured_percent": 0.0}, {"method": "optB88-vdW", "program": "VASP 6.6.1", "values": {"volume": 11.95, "a": 6.888, "c": 6.044}, "minus_measured": {"volume": 0.09, "a": 0.011, "c": 0.026}, "volume_above_measured_percent": 0.7}, {"method": "PBE+D3", "program": "our DFT code", "values": {"volume": 11.88, "a": 6.883, "c": 6.017}, "minus_measured": {"volume": 0.02, "a": 0.006, "c": -0.001}, "volume_above_measured_percent": 0.2, "vCPU_hours": 0.067, "longest_run": "Our DFT code, PBE+D3 relaxation (12 atoms, 4×4×4 k-mesh, 6 steps): 21 s on 4 vCPUs (Intel Xeon)"}, {"method": "rev-vdW-DF2", "program": "VASP 6.6.1", "values": {"volume": 11.87, "a": 6.877, "c": 6.025}, "minus_measured": {"volume": 0.01, "a": 0.0, "c": 0.007}, "volume_above_measured_percent": 0.1}, {"method": "revPBE+D3", "program": "our DFT code", "values": {"volume": 11.9, "a": 6.881, "c": 6.03}, "minus_measured": {"volume": 0.04, "a": 0.004, "c": 0.012}, "volume_above_measured_percent": 0.3, "vCPU_hours": 0.078, "longest_run": "Our DFT code, revPBE+D3 relaxation (12 atoms, 4×4×4 k-mesh, 5 steps): 25 s on 4 vCPUs (Intel Xeon)"}, {"method": "rVV10", "program": "VASP 6.6.1", "values": {"volume": 12.14, "a": 6.92, "c": 6.086}, "minus_measured": {"volume": 0.28, "a": 0.043, "c": 0.068}, "volume_above_measured_percent": 2.4}, {"method": "vdW-DF-cx", "program": "VASP 6.6.1", "values": {"volume": 11.77, "a": 6.861, "c": 6.002}, "minus_measured": {"volume": -0.09, "a": -0.016, "c": -0.016}, "volume_above_measured_percent": -0.7}, {"method": "vdW-DF2", "program": "VASP 6.6.1", "values": {"volume": 12.55, "a": 6.996, "c": 6.154}, "minus_measured": {"volume": 0.69, "a": 0.119, "c": 0.136}, "volume_above_measured_percent": 5.8}, {"method": "vdW-DF3-opt2", "program": "VASP 6.6.1", "values": {"volume": 11.82, "a": 6.866, "c": 6.018}, "minus_measured": {"volume": -0.04, "a": -0.011, "c": 0.0}, "volume_above_measured_percent": -0.3}], "meta-GGAs": [{"method": "LAK", "program": "VASP 6.6.1", "values": {"volume": 11.94, "a": 6.89, "c": 6.036}, "minus_measured": {"volume": 0.08, "a": 0.013, "c": 0.018}, "volume_above_measured_percent": 0.7}, {"method": "MS2", "program": "VASP 6.6.1", "values": {"volume": 11.68, "a": 6.853, "c": 5.97}, "minus_measured": {"volume": -0.18, "a": -0.024, "c": -0.048}, "volume_above_measured_percent": -1.5}, {"method": "revTPSS", "program": "VASP 6.6.1", "values": {"volume": 11.88, "a": 6.894, "c": 5.999}, "minus_measured": {"volume": 0.02, "a": 0.017, "c": -0.019}, "volume_above_measured_percent": 0.2}, {"method": "r²SCAN", "program": "our DFT code", "values": {"volume": 11.76, "a": 6.862, "c": 5.993}, "minus_measured": {"volume": -0.1, "a": -0.015, "c": -0.025}, "volume_above_measured_percent": -0.8, "vCPU_hours": 0.097, "longest_run": "Our DFT code, r²SCAN relaxation (12 atoms, 4×4×4 k-mesh, 6 steps): 21 s on 4 vCPUs (Intel Xeon)"}, {"method": "r²SCAN", "program": "VASP 6.6.1", "values": {"volume": 11.77, "a": 6.863, "c": 5.996}, "minus_measured": {"volume": -0.09, "a": -0.014, "c": -0.022}, "volume_above_measured_percent": -0.8}, {"method": "r²SCAN+D3", "program": "our DFT code", "values": {"volume": 11.66, "a": 6.839, "c": 5.984}, "minus_measured": {"volume": -0.2, "a": -0.038, "c": -0.034}, "volume_above_measured_percent": -1.7, "vCPU_hours": 0.079, "longest_run": "Our DFT code, r²SCAN+D3 relaxation (12 atoms, 4×4×4 k-mesh, 6 steps): 20 s on 4 vCPUs (Intel Xeon)"}, {"method": "r²SCAN+D4", "program": "our DFT code", "values": {"volume": 11.67, "a": 6.842, "c": 5.984}, "minus_measured": {"volume": -0.19, "a": -0.035, "c": -0.034}, "volume_above_measured_percent": -1.6, "vCPU_hours": 0.059, "longest_run": "Our DFT code, r²SCAN+D4 single point (12 atoms, 256 k-points): 13 s on 4 vCPUs (Intel Xeon)"}, {"method": "r²SCAN+rVV10", "program": "our DFT code", "values": {"volume": 11.65, "a": 6.834, "c": 5.986}, "minus_measured": {"volume": -0.21, "a": -0.043, "c": -0.032}, "volume_above_measured_percent": -1.8, "vCPU_hours": 0.094, "longest_run": "Our DFT code, r²SCAN+rVV10 relaxation (12 atoms, 4×4×4 k-mesh, 5 steps): 22 s on 4 vCPUs (Intel Xeon)"}, {"method": "SCAN", "program": "VASP 6.6.1", "values": {"volume": 11.64, "a": 6.835, "c": 5.982}, "minus_measured": {"volume": -0.22, "a": -0.042, "c": -0.036}, "volume_above_measured_percent": -1.8}, {"method": "r²SCAN, at 300 K with vibrations", "program": "Our DFT code; the learned potential PET-OMat", "structure_from": "r²SCAN", "calculation": "quasi-harmonic phonons", "notes": ["Learned potentials only chose its wavevectors and screened its stability."], "values": {"volume": 11.85}, "details": {"volume": "and 11.76 without them"}, "minus_measured": {"volume": -0.01}, "vCPU_hours": 3.1, "longest_run": "Our DFT code, r²SCAN single point (24 atoms, 36 k-points): 46 s on 4 vCPUs (Intel Xeon)"}], "hybrid functionals": [{"method": "B3LYP", "program": "our DFT code", "values": {"volume": 12.07, "a": 6.925, "c": 6.04}, "minus_measured": {"volume": 0.21, "a": 0.048, "c": 0.022}, "volume_above_measured_percent": 1.8, "vCPU_hours": 0.39, "longest_run": "Our DFT code, B3LYP relaxation (12 atoms, 3×3×3 k-mesh, 6 steps): 32 s on 16 vCPUs (AMD EPYC)"}, {"method": "HSE06", "program": "our DFT code", "values": {"volume": 11.81, "a": 6.882, "c": 5.983}, "minus_measured": {"volume": -0.05, "a": 0.005, "c": -0.035}, "volume_above_measured_percent": -0.4, "vCPU_hours": 0.46, "longest_run": "Our DFT code, HSE06 relaxation (12 atoms, 3×3×3 k-mesh, 5 steps): 59 s on 16 vCPUs (AMD EPYC)"}, {"method": "HSE06+D3", "program": "our DFT code", "values": {"volume": 11.55, "a": 6.818, "c": 5.965}, "minus_measured": {"volume": -0.31, "a": -0.059, "c": -0.053}, "volume_above_measured_percent": -2.6, "vCPU_hours": 0.3, "longest_run": "Our DFT code, HSE06+D3 relaxation (12 atoms, 3×3×3 k-mesh, 4 steps): 26 s on 16 vCPUs (AMD EPYC)"}, {"method": "HSEsol", "program": "our DFT code", "values": {"volume": 11.51, "a": 6.818, "c": 5.946}, "minus_measured": {"volume": -0.35, "a": -0.059, "c": -0.072}, "volume_above_measured_percent": -2.9, "vCPU_hours": 0.32, "longest_run": "Our DFT code, HSEsol relaxation (12 atoms, 3×3×3 k-mesh, 5 steps): 30 s on 16 vCPUs (AMD EPYC)"}, {"method": "PBE0", "program": "our DFT code", "values": {"volume": 11.8, "a": 6.879, "c": 5.984}, "minus_measured": {"volume": -0.06, "a": 0.002, "c": -0.034}, "volume_above_measured_percent": -0.5, "vCPU_hours": 0.36, "longest_run": "Our DFT code, PBE0 relaxation (12 atoms, 3×3×3 k-mesh, 5 steps): 30 s on 16 vCPUs (AMD EPYC)"}, {"method": "r²SCAN0", "program": "our DFT code", "values": {"volume": 11.6, "a": 6.83, "c": 5.967}, "minus_measured": {"volume": -0.26, "a": -0.047, "c": -0.051}, "volume_above_measured_percent": -2.2, "vCPU_hours": 0.47, "longest_run": "Our DFT code, r²SCAN0 relaxation (12 atoms, 3×3×3 k-mesh, 6 steps): 52 s on 16 vCPUs (Intel Xeon)"}, {"method": "r²SCANh", "program": "our DFT code", "values": {"volume": 11.69, "a": 6.847, "c": 5.983}, "minus_measured": {"volume": -0.17, "a": -0.03, "c": -0.035}, "volume_above_measured_percent": -1.4, "vCPU_hours": 0.41, "longest_run": "Our DFT code, r²SCANh relaxation (12 atoms, 3×3×3 k-mesh, 4 steps): 52 s on 16 vCPUs (Intel Xeon)"}]}, "without_a_value": [{"methods": ["OFR2 in VASP"], "why": "Our set-up doesn't run it."}, {"methods": ["r²SCAN-L in VASP"], "why": "Our set-up doesn't run it."}, {"methods": ["AFQMC on the volume, on r²SCAN in our DFT code"], "why": "Our set-up doesn't run it: AFQMC isn't set up for Ho, for want of an atomic dataset with which its Hartree–Fock and RPA parts are known to be sound."}]}